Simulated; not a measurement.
{"formula": "CuI", "space_group": "F-43m", "property": "stiffness", "units": {"bulk modulus": "GPa"}, "notes": ["Crystals usually soften as they warm, so a modulus that is measured at room temperature tends to lie below the true one at 0 K.", "The starting structure is a measured one from the Crystallography Open Database, with 2 atoms in the primitive cell.", "A method without structure_from relaxed the crystal itself. Its time sums all of its runs on this crystal, with any search of magnetic orders. A method with structure_from starts from that ground state, whose runs its time leaves out, and so does one with relaxed_again_from, which then relaxes the crystal by its own method. Runs on elements and free atoms, which many crystals share, are mostly left out too. Machines differ, so like runs' times can differ severalfold. K-points are counted before symmetry."], "measured": [{"quantity": "bulk modulus", "value": 36.6, "source": "quoted by Gopakumar et al., arXiv:1612.07068, 2016"}], "calculated": {"learned potentials": [{"method": "PET-MAD, Reuss's bound at 300 K, on a structure that the potential relaxed and DFT didn't", "program": "the learned potential PET-MAD", "relaxed_again_from": "r²SCAN+rVV10", "calculation": "quasi-harmonic phonons in a learned potential", "values": {"bulk modulus": 43.0}, "details": {"bulk modulus": "and 47.2 at 0 K without vibrations"}, "minus_measured": {"bulk modulus": 6.4}, "vCPU_hours": 0.046, "longest_run": "The learned potential PET-MAD, relaxation, and quasi-harmonic phonons in supercells (2-atom unit cell): 28 s on 4 vCPUs (AMD EPYC)"}, {"method": "PET-OMAD, Reuss's bound at 300 K, on a structure that the potential relaxed and DFT didn't", "program": "the learned potential PET-OMAD", "relaxed_again_from": "r²SCAN+rVV10", "calculation": "quasi-harmonic phonons in a learned potential", "values": {"bulk modulus": 45.8}, "details": {"bulk modulus": "and 48.6 at 0 K without vibrations"}, "minus_measured": {"bulk modulus": 9.2}, "vCPU_hours": 0.033, "longest_run": "The learned potential PET-OMAD, relaxation, and quasi-harmonic phonons in supercells (2-atom unit cell): 21 s on 4 vCPUs (AMD EPYC)"}, {"method": "PET-OMat, Reuss's bound at 300 K, on a structure that the potential relaxed and DFT didn't", "program": "the learned potential PET-OMat", "relaxed_again_from": "r²SCAN+rVV10", "calculation": "quasi-harmonic phonons in a learned potential", "values": {"bulk modulus": 39.5}, "details": {"bulk modulus": "and 41.9 at 0 K without vibrations"}, "minus_measured": {"bulk modulus": 2.9}, "vCPU_hours": 0.031, "longest_run": "The learned potential PET-OMat, relaxation, and quasi-harmonic phonons in supercells (2-atom unit cell): 20 s on 4 vCPUs (AMD EPYC)"}], "the local density approximation": [{"method": "LDA", "program": "our DFT code", "structure_from": "LDA", "calculation": "small strains", "values": {"bulk modulus": 56.5}, "minus_measured": {"bulk modulus": 19.9}, "vCPU_hours": 0.028, "longest_run": "Our DFT code, LDA relaxation in a fixed cell for the elastic constants (2 atoms, 7×7×7 k-mesh, 3 steps): 20 s on 4 vCPUs (Intel Xeon)"}], "GGAs": [{"method": "AM05", "program": "VASP 6.6.1", "structure_from": "AM05", "calculation": "small strains", "values": {"bulk modulus": 45.1}, "minus_measured": {"bulk modulus": 8.5}}, {"method": "BLYP", "program": "our DFT code", "structure_from": "BLYP", "calculation": "small strains", "values": {"bulk modulus": 30.3}, "minus_measured": {"bulk modulus": -6.3}, "vCPU_hours": 0.033, "longest_run": "Our DFT code, BLYP relaxation in a fixed cell for the elastic constants (2 atoms, 1,024 k-points, 3 steps): 15 s on 4 vCPUs (Intel Xeon)"}, {"method": "PBE", "program": "our DFT code", "structure_from": "PBE", "calculation": "small strains", "values": {"bulk modulus": 39.0}, "minus_measured": {"bulk modulus": 2.4}, "vCPU_hours": 0.011, "longest_run": "Our DFT code, PBE relaxation in a fixed cell for the elastic constants (2 atoms, 7×7×7 k-mesh, 3 steps): 5 s on 4 vCPUs (Intel Xeon)"}, {"method": "PBEsol", "program": "our DFT code", "structure_from": "PBEsol", "calculation": "small strains", "values": {"bulk modulus": 49.3}, "minus_measured": {"bulk modulus": 12.7}, "vCPU_hours": 0.013, "longest_run": "Our DFT code, PBEsol relaxation in a fixed cell for the elastic constants (2 atoms, 7×7×7 k-mesh, 3 steps): 6 s on 4 vCPUs (Intel Xeon)"}, {"method": "PBEsol, Reuss's bound at 300 K, on the crystal relaxed again in that", "program": "Our DFT code; the learned potential PET-OMAD; the learned potential PET-MAD; the learned potential PET-OMat", "relaxed_again_from": "r²SCAN+rVV10", "calculation": "quasi-harmonic phonons", "notes": ["Learned potentials only chose its wavevectors and screened its stability."], "values": {"bulk modulus": 46.4}, "details": {"bulk modulus": "and 49.5 at 0 K without vibrations"}, "minus_measured": {"bulk modulus": 9.8}, "vCPU_hours": 3.0, "longest_run": "Our DFT code, PBEsol single point (12 atoms, 72 k-points): 2.0 min on 4 vCPUs (Intel Xeon)"}, {"method": "revPBE", "program": "our DFT code", "structure_from": "revPBE", "calculation": "small strains", "values": {"bulk modulus": 32.9}, "minus_measured": {"bulk modulus": -3.7}, "vCPU_hours": 0.013, "longest_run": "Our DFT code, revPBE relaxation in a fixed cell for the elastic constants (2 atoms, 7×7×7 k-mesh, 3 steps): 6 s on 4 vCPUs (Intel Xeon)"}, {"method": "RPBE", "program": "our DFT code", "structure_from": "RPBE", "calculation": "small strains", "values": {"bulk modulus": 30.9}, "minus_measured": {"bulk modulus": -5.7}, "vCPU_hours": 0.017, "longest_run": "Our DFT code, RPBE relaxation in a fixed cell for the elastic constants (2 atoms, 7×7×7 k-mesh, 3 steps): 8 s on 4 vCPUs (Intel Xeon)"}], "GGAs with dispersion forces": [{"method": "BEEF-vdW", "program": "VASP 6.6.1", "structure_from": "BEEF-vdW", "calculation": "small strains", "values": {"bulk modulus": 32.5}, "minus_measured": {"bulk modulus": -4.1}}, {"method": "optB86b-vdW", "program": "VASP 6.6.1", "structure_from": "optB86b-vdW", "calculation": "small strains", "values": {"bulk modulus": 43.8}, "minus_measured": {"bulk modulus": 7.2}}, {"method": "optB88-vdW", "program": "VASP 6.6.1", "structure_from": "optB88-vdW", "calculation": "small strains", "values": {"bulk modulus": 41.4}, "minus_measured": {"bulk modulus": 4.8}}, {"method": "PBE+D3", "program": "our DFT code", "structure_from": "PBE+D3", "calculation": "small strains", "values": {"bulk modulus": 46.8}, "minus_measured": {"bulk modulus": 10.2}, "vCPU_hours": 0.011, "longest_run": "Our DFT code, PBE+D3 relaxation in a fixed cell for the elastic constants (2 atoms, 7×7×7 k-mesh, 3 steps): 5 s on 4 vCPUs (Intel Xeon)"}, {"method": "rev-vdW-DF2", "program": "VASP 6.6.1", "structure_from": "rev-vdW-DF2", "calculation": "small strains", "values": {"bulk modulus": 42.7}, "minus_measured": {"bulk modulus": 6.1}}, {"method": "revPBE+D3", "program": "our DFT code", "structure_from": "revPBE+D3", "calculation": "small strains", "values": {"bulk modulus": 48.4}, "minus_measured": {"bulk modulus": 11.8}, "vCPU_hours": 0.013, "longest_run": "Our DFT code, revPBE+D3 relaxation in a fixed cell for the elastic constants (2 atoms, 7×7×7 k-mesh, 3 steps): 6 s on 4 vCPUs (Intel Xeon)"}, {"method": "rVV10", "program": "VASP 6.6.1", "structure_from": "rVV10", "calculation": "small strains", "values": {"bulk modulus": 41.7}, "minus_measured": {"bulk modulus": 5.1}}, {"method": "vdW-DF-cx", "program": "VASP 6.6.1", "structure_from": "vdW-DF-cx", "calculation": "small strains", "values": {"bulk modulus": 45.9}, "minus_measured": {"bulk modulus": 9.3}}, {"method": "vdW-DF2", "program": "VASP 6.6.1", "structure_from": "vdW-DF2", "calculation": "small strains", "values": {"bulk modulus": 30.3}, "minus_measured": {"bulk modulus": -6.3}}, {"method": "vdW-DF3-opt2", "program": "VASP 6.6.1", "structure_from": "vdW-DF3-opt2", "calculation": "small strains", "values": {"bulk modulus": 43.9}, "minus_measured": {"bulk modulus": 7.3}}], "meta-GGAs": [{"method": "LAK", "program": "VASP 6.6.1", "structure_from": "LAK", "calculation": "small strains", "values": {"bulk modulus": 38.5}, "minus_measured": {"bulk modulus": 1.9}}, {"method": "MS2", "program": "VASP 6.6.1", "structure_from": "MS2", "calculation": "small strains", "values": {"bulk modulus": 44.2}, "minus_measured": {"bulk modulus": 7.6}}, {"method": "OFR2", "program": "VASP 6.6.1", "structure_from": "OFR2", "calculation": "small strains", "values": {"bulk modulus": 48.0}, "minus_measured": {"bulk modulus": 11.4}}, {"method": "revTPSS", "program": "VASP 6.6.1", "structure_from": "revTPSS", "calculation": "small strains", "values": {"bulk modulus": 43.2}, "minus_measured": {"bulk modulus": 6.6}}, {"method": "r²SCAN", "program": "our DFT code", "structure_from": "r²SCAN", "calculation": "small strains", "values": {"bulk modulus": 43.8}, "minus_measured": {"bulk modulus": 7.2}, "vCPU_hours": 0.027, "longest_run": "Our DFT code, r²SCAN relaxation in a fixed cell for the elastic constants (2 atoms, 7×7×7 k-mesh, 3 steps): 12 s on 4 vCPUs (Intel Xeon)"}, {"method": "r²SCAN", "program": "VASP 6.6.1", "structure_from": "r²SCAN", "calculation": "small strains", "values": {"bulk modulus": 43.5}, "minus_measured": {"bulk modulus": 6.9}}, {"method": "r²SCAN+D3", "program": "our DFT code", "structure_from": "r²SCAN+D3", "calculation": "small strains", "values": {"bulk modulus": 46.9}, "minus_measured": {"bulk modulus": 10.3}, "vCPU_hours": 0.024, "longest_run": "Our DFT code, r²SCAN+D3 relaxation in a fixed cell for the elastic constants (2 atoms, 7×7×7 k-mesh, 3 steps): 11 s on 4 vCPUs (Intel Xeon)"}, {"method": "r²SCAN+D4", "program": "our DFT code", "structure_from": "r²SCAN+D4", "calculation": "small strains", "values": {"bulk modulus": 46.1}, "minus_measured": {"bulk modulus": 9.5}, "vCPU_hours": 0.03, "longest_run": "Our DFT code, r²SCAN+D4 relaxation in a fixed cell for the elastic constants (2 atoms, 7×7×7 k-mesh, 3 steps): 12 s on 4 vCPUs (Intel Xeon)"}, {"method": "r²SCAN+rVV10", "program": "our DFT code", "structure_from": "r²SCAN+rVV10", "calculation": "small strains", "values": {"bulk modulus": 47.4}, "minus_measured": {"bulk modulus": 10.8}, "vCPU_hours": 0.036, "longest_run": "Our DFT code, r²SCAN+rVV10 relaxation in a fixed cell for the elastic constants (2 atoms, 7×7×7 k-mesh, 3 steps): 16 s on 4 vCPUs (Intel Xeon)"}, {"method": "r²SCAN+rVV10, Reuss's bound at 300 K", "program": "Our DFT code; the learned potential PET-OMAD; the learned potential PET-MAD; the learned potential PET-OMat", "structure_from": "r²SCAN+rVV10", "calculation": "quasi-harmonic phonons", "notes": ["Learned potentials only chose its wavevectors and screened its stability."], "values": {"bulk modulus": 44.6}, "details": {"bulk modulus": "and 47.6 at 0 K without vibrations"}, "minus_measured": {"bulk modulus": 8.0}, "vCPU_hours": 28, "longest_run": "Our DFT code, r²SCAN+rVV10 single point (8 atoms, 120 k-points): 6.6 min on 4 vCPUs (Intel Xeon)"}, {"method": "SCAN", "program": "VASP 6.6.1", "structure_from": "SCAN", "calculation": "small strains", "values": {"bulk modulus": 43.3}, "minus_measured": {"bulk modulus": 6.7}}], "hybrid functionals": [{"method": "B3LYP", "program": "our DFT code", "structure_from": "B3LYP", "calculation": "small strains in a hybrid", "notes": ["Our DFT code strained the relaxed crystal in B3LYP. Its stresses are corrected for a coarse k-mesh by runs of r²SCAN."], "values": {"bulk modulus": 31.2}, "minus_measured": {"bulk modulus": -5.4}, "vCPU_hours": 0.27, "longest_run": "Our DFT code, B3LYP relaxation in a fixed cell for the elastic constants (2 atoms, 5×5×5 k-mesh, 3 steps): 25 s on 16 vCPUs (Intel Xeon)"}, {"method": "HSE06", "program": "our DFT code", "structure_from": "HSE06", "calculation": "small strains in HSE06", "notes": ["Our DFT code strained the relaxed crystal in HSE06. Its stresses are corrected for a coarse k-mesh by runs of r²SCAN."], "values": {"bulk modulus": 36.6}, "minus_measured": {"bulk modulus": 0.0}, "vCPU_hours": 0.17, "longest_run": "Our DFT code, HSE06 relaxation in a fixed cell for the elastic constants (2 atoms, 5×5×5 k-mesh, 2 steps): 15 s on 16 vCPUs (Intel Xeon)"}, {"method": "HSE06+D3", "program": "our DFT code", "structure_from": "HSE06+D3", "calculation": "small strains in HSE06", "notes": ["Our DFT code strained the relaxed crystal in HSE06+D3. Its stresses are corrected for a coarse k-mesh by runs of r²SCAN+rVV10."], "values": {"bulk modulus": 45.8}, "minus_measured": {"bulk modulus": 9.2}, "vCPU_hours": 0.12, "longest_run": "Our DFT code, r²SCAN+rVV10 relaxation in a fixed cell for the elastic constants (2 atoms, 7×7×7 k-mesh, 3 steps): 16 s on 4 vCPUs (Intel Xeon)"}, {"method": "HSEsol", "program": "our DFT code", "structure_from": "HSEsol", "calculation": "small strains in a hybrid", "notes": ["Our DFT code strained the relaxed crystal in HSEsol. Its stresses are corrected for a coarse k-mesh by runs of r²SCAN."], "values": {"bulk modulus": 43.8}, "minus_measured": {"bulk modulus": 7.2}, "vCPU_hours": 0.19, "longest_run": "Our DFT code, r²SCAN relaxation in a fixed cell for the elastic constants (2 atoms, 7×7×7 k-mesh, 3 steps): 17 s on 4 vCPUs (AMD EPYC)"}, {"method": "PBE0", "program": "our DFT code", "structure_from": "PBE0", "calculation": "small strains in a hybrid", "notes": ["Our DFT code strained the relaxed crystal in PBE0. Its stresses are corrected for a coarse k-mesh by runs of r²SCAN."], "values": {"bulk modulus": 37.2}, "minus_measured": {"bulk modulus": 0.6}, "vCPU_hours": 0.2, "longest_run": "Our DFT code, r²SCAN relaxation in a fixed cell for the elastic constants (2 atoms, 7×7×7 k-mesh, 3 steps): 18 s on 4 vCPUs (AMD EPYC)"}, {"method": "r²SCAN0", "program": "our DFT code", "structure_from": "r²SCAN0", "calculation": "small strains in a hybrid", "notes": ["Our DFT code strained the relaxed crystal in r²SCAN0. Its stresses are corrected for a coarse k-mesh by runs of r²SCAN."], "values": {"bulk modulus": 39.8}, "minus_measured": {"bulk modulus": 3.2}, "vCPU_hours": 0.28, "longest_run": "Our DFT code, r²SCAN0 relaxation in a fixed cell for the elastic constants (2 atoms, 5×5×5 k-mesh, 2 steps): 26 s on 16 vCPUs (Intel Xeon)"}, {"method": "r²SCANh", "program": "our DFT code", "structure_from": "r²SCANh", "calculation": "small strains in a hybrid", "notes": ["Our DFT code strained the relaxed crystal in r²SCANh. Its stresses are corrected for a coarse k-mesh by runs of r²SCAN."], "values": {"bulk modulus": 41.9}, "minus_measured": {"bulk modulus": 5.3}, "vCPU_hours": 0.22, "longest_run": "Our DFT code, r²SCANh relaxation in a fixed cell for the elastic constants (2 atoms, 5×5×5 k-mesh, 1 step): 19 s on 16 vCPUs (AMD EPYC)"}], "the RPA": [{"method": "RPA", "program": "VASP 6.6.1; our DFT code", "structure_from": "r²SCAN+rVV10", "calculation": "the RPA on the bulk modulus", "uncertainty_of_the_calculation": {"bulk modulus": 4.0}, "values": {"bulk modulus": 42.7}, "minus_measured": {"bulk modulus": 6.1}}], "quantum Monte Carlo and coupled clusters": [{"method": "AFQMC, under hydrostatic pressure", "program": "Our DFT code; VASP 6.6.1", "structure_from": "r²SCAN+rVV10", "calculation": "AFQMC on the volume", "qualified_as": {"bulk modulus": "in a supercell of 8 atoms, carried to the infinite crystal by the RPA"}, "uncertainty_of_the_calculation": {"bulk modulus": 6.0}, "notes": ["Our DFT code calculated the energy by auxiliary-field quantum Monte Carlo (AFQMC) at 24.19, 26.74 and 29.55 Å³ per atom, in a supercell of 8 atoms at one k-point, with a basis made from PBEsol's orbitals. VASP carried it to the infinite crystal by the random-phase approximation (RPA) on Hartree–Fock orbitals."], "values": {"bulk modulus": 38.4}, "minus_measured": {"bulk modulus": 1.8}}]}}